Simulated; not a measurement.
{"formula": "Pd", "space_group": "Fm-3m", "property": "magnetic order and moments", "units": {}, "notes": ["The measured volume is a single paper's, mostly at room temperature, and other papers' can differ from it by 1 or 2%.", "The starting structure is a measured one from the Crystallography Open Database, with 1 atom in the primitive cell.", "Each ground state has the lowest of a few collinear magnetic orders, which needn't be the real crystal's.", "A method without structure_from relaxed the crystal itself. Its time sums all of its runs on this crystal, with any search of magnetic orders. A method with structure_from starts from that ground state, whose runs its time leaves out, and so does one with relaxed_again_from, which then relaxes the crystal by its own method. Runs on elements and free atoms, which many crystals share, are mostly left out too. Machines differ, so like runs' times can differ severalfold. K-points are counted before symmetry."], "measured": [{"quantity": "magnetic order", "value": "none", "source": "quoted by Finazzi et al., Scientific Reports, 2018"}], "calculated": {"the local density approximation": [{"method": "LDA, among collinear orders", "program": "our DFT code", "values": {"magnetic order": "none"}, "volume_above_measured_percent": -3.9, "vCPU_hours": 0.02, "longest_run": "Our DFT code, LDA single point (2 atoms, 2,048 k-points, spin-polarised, light settings): 4 s on 4 vCPUs (AMD EPYC)"}], "GGAs": [{"method": "AM05, among collinear orders", "program": "VASP 6.6.1", "values": {"magnetic order": "none"}, "volume_above_measured_percent": -1.5}, {"method": "BLYP, among collinear orders", "program": "our DFT code", "qualified_as": {"magnetic order": "undecided"}, "values": {"magnetic order": "ferromagnetic"}, "volume_above_measured_percent": 11.2, "vCPU_hours": 0.088, "longest_run": "Our DFT code, BLYP relaxation (1 atom, 23×23×23 k-mesh, spin-polarised, 4 steps): 18 s on 4 vCPUs (Intel Xeon)"}, {"method": "PBE, among collinear orders", "program": "our DFT code", "values": {"magnetic order": "none"}, "volume_above_measured_percent": 4.1, "vCPU_hours": 0.052, "longest_run": "Our DFT code, PBE single point (1 atom, 15×15×15 k-mesh, spin-polarised, light settings): 7 s on 4 vCPUs (AMD EPYC)"}, {"method": "PBEsol, among collinear orders", "program": "our DFT code", "values": {"magnetic order": "none"}, "volume_above_measured_percent": -1.1, "vCPU_hours": 0.053, "longest_run": "Our DFT code, PBEsol relaxation (1 atom, 24×24×24 k-mesh, 5 steps): 8 s on 4 vCPUs (AMD EPYC)"}, {"method": "revPBE, among collinear orders", "program": "our DFT code", "qualified_as": {"magnetic order": "undecided"}, "values": {"magnetic order": "ferromagnetic"}, "volume_above_measured_percent": 6.4, "vCPU_hours": 0.08, "longest_run": "Our DFT code, revPBE relaxation (1 atom, 24×24×24 k-mesh, spin-polarised, 2 steps): 12 s on 4 vCPUs (AMD EPYC)"}, {"method": "RPBE, among collinear orders", "program": "our DFT code", "qualified_as": {"magnetic order": "undecided"}, "values": {"magnetic order": "ferromagnetic"}, "volume_above_measured_percent": 7.3, "vCPU_hours": 0.069, "longest_run": "Our DFT code, RPBE relaxation (1 atom, 24×24×24 k-mesh, spin-polarised, 4 steps): 11 s on 4 vCPUs (AMD EPYC)"}], "GGAs with dispersion forces": [{"method": "BEEF-vdW, among collinear orders", "program": "VASP 6.6.1", "values": {"magnetic order": "ferromagnetic"}, "volume_above_measured_percent": 7.7}, {"method": "optB86b-vdW, among collinear orders", "program": "VASP 6.6.1", "qualified_as": {"magnetic order": "undecided"}, "values": {"magnetic order": "ferromagnetic"}, "volume_above_measured_percent": 1.4}, {"method": "optB88-vdW, among collinear orders", "program": "VASP 6.6.1", "qualified_as": {"magnetic order": "undecided"}, "values": {"magnetic order": "ferromagnetic"}, "volume_above_measured_percent": 4.0}, {"method": "PBE+D3, among collinear orders", "program": "our DFT code", "values": {"magnetic order": "none"}, "volume_above_measured_percent": 0.0, "vCPU_hours": 0.031, "longest_run": "Our DFT code, PBE+D3 single point (2 atoms, 2,048 k-points, spin-polarised, light settings): 8 s on 4 vCPUs (Intel Xeon)"}, {"method": "rev-vdW-DF2, among collinear orders", "program": "VASP 6.6.1", "qualified_as": {"magnetic order": "undecided"}, "values": {"magnetic order": "ferromagnetic"}, "volume_above_measured_percent": 1.8}, {"method": "revPBE+D3, among collinear orders", "program": "our DFT code", "values": {"magnetic order": "none"}, "volume_above_measured_percent": -1.9, "vCPU_hours": 0.031, "longest_run": "Our DFT code, revPBE+D3 relaxation (1 atom, 24×24×24 k-mesh, 4 steps): 8 s on 4 vCPUs (Intel Xeon)"}, {"method": "rVV10, among collinear orders", "program": "VASP 6.6.1", "qualified_as": {"magnetic order": "undecided"}, "values": {"magnetic order": "ferromagnetic"}, "volume_above_measured_percent": 7.2}, {"method": "vdW-DF-cx, among collinear orders", "program": "VASP 6.6.1", "qualified_as": {"magnetic order": "undecided"}, "values": {"magnetic order": "ferromagnetic"}, "volume_above_measured_percent": -0.4}, {"method": "vdW-DF2, among collinear orders", "program": "VASP 6.6.1", "qualified_as": {"magnetic order": "undecided"}, "values": {"magnetic order": "ferromagnetic"}, "volume_above_measured_percent": 16.1}, {"method": "vdW-DF3-opt2, among collinear orders", "program": "VASP 6.6.1", "qualified_as": {"magnetic order": "undecided"}, "values": {"magnetic order": "ferromagnetic"}, "volume_above_measured_percent": 1.4}], "meta-GGAs": [{"method": "LAK, among collinear orders", "program": "VASP 6.6.1", "values": {"magnetic order": "ferromagnetic"}, "volume_above_measured_percent": 10.7}, {"method": "MS2, among collinear orders", "program": "VASP 6.6.1", "notes": ["In our tests on magnetic metals, MS2's runs in VASP on one structure settled in states up to 0.17 eV per atom apart."], "values": {"magnetic order": "ferromagnetic"}, "volume_above_measured_percent": -0.4}, {"method": "OFR2, among collinear orders", "program": "VASP 6.6.1", "qualified_as": {"magnetic order": "undecided"}, "values": {"magnetic order": "ferromagnetic"}, "volume_above_measured_percent": -0.3}, {"method": "revTPSS, among collinear orders", "program": "VASP 6.6.1", "qualified_as": {"magnetic order": "undecided"}, "values": {"magnetic order": "ferromagnetic"}, "volume_above_measured_percent": -0.9}, {"method": "r²SCAN+D3, among collinear orders", "program": "our DFT code", "values": {"magnetic order": "ferromagnetic"}, "volume_above_measured_percent": -0.1, "vCPU_hours": 0.13, "longest_run": "Our DFT code, r²SCAN+D3 single point (4 atoms, 1,024 k-points, spin-polarised, light settings): 18 s on 4 vCPUs (AMD EPYC)"}, {"method": "r²SCAN+D4, among collinear orders", "program": "our DFT code", "values": {"magnetic order": "ferromagnetic"}, "volume_above_measured_percent": 0.9, "vCPU_hours": 0.13, "longest_run": "Our DFT code, r²SCAN+D4 single point (4 atoms, 1,024 k-points, spin-polarised, light settings): 20 s on 4 vCPUs (AMD EPYC)"}, {"method": "r²SCAN+rVV10, among collinear orders", "program": "our DFT code", "values": {"magnetic order": "ferromagnetic"}, "volume_above_measured_percent": 0.3, "vCPU_hours": 0.12, "longest_run": "Our DFT code, r²SCAN+rVV10 relaxation (1 atom, 24×24×24 k-mesh, spin-polarised, 4 steps): 15 s on 4 vCPUs (AMD EPYC)"}, {"method": "r²SCAN, among collinear orders", "program": "our DFT code", "values": {"magnetic order": "ferromagnetic"}, "volume_above_measured_percent": 1.7, "vCPU_hours": 0.1, "longest_run": "Our DFT code, r²SCAN relaxation (1 atom, 24×24×24 k-mesh, spin-polarised, 4 steps): 12 s on 4 vCPUs (AMD EPYC)"}, {"method": "r²SCAN, among collinear orders", "program": "VASP 6.6.1", "values": {"magnetic order": "ferromagnetic"}, "volume_above_measured_percent": 2.0}, {"method": "SCAN, among collinear orders", "program": "VASP 6.6.1", "values": {"magnetic order": "ferromagnetic"}, "volume_above_measured_percent": 0.7}], "hybrid functionals": [{"method": "B3LYP, among a few collinear orders from r²SCAN's search", "program": "our DFT code", "qualified_as": {"magnetic order": "its energy against the other sort of order wasn't established"}, "values": {"magnetic order": "ferromagnetic"}, "volume_above_measured_percent": 8.0, "vCPU_hours": 1.7, "longest_run": "Our DFT code, B3LYP relaxation (1 atom, 14×14×14 k-mesh, spin-polarised, 7 steps): 2.8 min on 16 vCPUs (Intel Xeon)"}, {"method": "HSE06+D3, among a few collinear orders from r²SCAN's search", "program": "our DFT code", "qualified_as": {"magnetic order": "its energy against the other sort of order wasn't established"}, "values": {"magnetic order": "ferromagnetic"}, "volume_above_measured_percent": -3.3, "vCPU_hours": 1.1, "longest_run": "Our DFT code, HSE06+D3 relaxation (1 atom, 14×14×14 k-mesh, spin-polarised, 5 steps): 2.6 min on 16 vCPUs (AMD EPYC)"}, {"method": "HSE06, among a few collinear orders from r²SCAN's search", "program": "our DFT code", "qualified_as": {"magnetic order": "its energy against the other sort of order wasn't established"}, "values": {"magnetic order": "ferromagnetic"}, "volume_above_measured_percent": 1.6, "vCPU_hours": 0.98, "longest_run": "Our DFT code, HSE06 relaxation (1 atom, 14×14×14 k-mesh, spin-polarised, 3 steps): 99 s on 16 vCPUs (AMD EPYC)"}, {"method": "HSEsol, among a few collinear orders from r²SCAN's search", "program": "our DFT code", "qualified_as": {"magnetic order": "its energy against the other sort of order wasn't established"}, "values": {"magnetic order": "ferromagnetic"}, "volume_above_measured_percent": -1.7, "vCPU_hours": 0.93, "longest_run": "Our DFT code, HSEsol relaxation (1 atom, 14×14×14 k-mesh, spin-polarised, 5 steps): 1.8 min on 16 vCPUs (Intel Xeon)"}, {"method": "PBE0, among a few collinear orders from r²SCAN's search", "program": "our DFT code", "qualified_as": {"magnetic order": "its energy against the other sort of order wasn't established"}, "values": {"magnetic order": "ferromagnetic"}, "volume_above_measured_percent": 1.8, "vCPU_hours": 1.6, "longest_run": "Our DFT code, PBE0 relaxation (1 atom, 14×14×14 k-mesh, spin-polarised, 4 steps): 3.9 min on 16 vCPUs (Intel Xeon)"}, {"method": "r²SCAN0, among a few collinear orders from r²SCAN's search", "program": "our DFT code", "qualified_as": {"magnetic order": "its energy against the other sort of order wasn't established"}, "values": {"magnetic order": "ferromagnetic"}, "volume_above_measured_percent": 0.6, "vCPU_hours": 1.1, "longest_run": "Our DFT code, r²SCAN0 relaxation (1 atom, 14×14×14 k-mesh, spin-polarised, 4 steps): 1.8 min on 16 vCPUs (Intel Xeon)"}, {"method": "r²SCANh, among a few collinear orders from r²SCAN's search", "program": "our DFT code", "qualified_as": {"magnetic order": "its energy against the other sort of order wasn't established"}, "values": {"magnetic order": "ferromagnetic"}, "volume_above_measured_percent": 1.2, "vCPU_hours": 0.85, "longest_run": "Our DFT code, r²SCANh relaxation (1 atom, 14×14×14 k-mesh, spin-polarised, 4 steps): 91 s on 16 vCPUs (AMD EPYC)"}]}}